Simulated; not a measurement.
{"formula": "Li2BeF4", "space_group": "R-3", "property": "cell", "units": {"volume": "Å³ per atom", "a": "Å", "c": "Å"}, "notes": ["The measured volume is a single paper's, mostly at room temperature, and other papers' can differ from it by 1 or 2%.", "A calculated cell leaves out zero-point and thermal expansion, unless its method names them.", "The starting structure is a measured one from the Crystallography Open Database, with 42 atoms in the primitive cell.", "A method without structure_from relaxed the crystal itself. Its time sums all of its runs on this crystal, with any search of magnetic orders. A method with structure_from starts from that ground state, whose runs its time leaves out, and so does one with relaxed_again_from, which then relaxes the crystal by its own method. Runs on elements and free atoms, which many crystals share, are mostly left out too. Machines differ, so like runs' times can differ severalfold. K-points are counted before symmetry."], "measured": [{"quantity": "volume", "value": 10.82, "conditions": "at an unlisted temperature", "source": "Burns and Gordon, Acta Crystallographica 20, 135, 1966; COD 2310361"}, {"quantity": "a", "value": 13.29, "conditions": "at an unlisted temperature", "source": "Burns and Gordon, Acta Crystallographica 20, 135, 1966; COD 2310361"}, {"quantity": "c", "value": 8.91, "conditions": "at an unlisted temperature", "source": "Burns and Gordon, Acta Crystallographica 20, 135, 1966; COD 2310361"}], "calculated": {"learned potentials": [{"method": "MACE-MPA-0 (a learned potential that was trained on PBE), at its own relaxed structure and not DFT's", "program": "UPET 0.3.1; MACE 0.3.16; ASE 3.30", "calculation": "a look by learned potentials", "values": {"volume": 11.7}, "minus_measured": {"volume": 0.88}, "vCPU_hours": 0.81, "longest_run": "The learned potentials MACE-MPA-0, PET-MAD, PET-OMat and PET-OMATPES, relaxation in each (28 atoms): 93 s on 4 vCPUs (AMD EPYC)", "time_is_shared_with": ["PET-MAD", "PET-OMATPES", "PET-OMat"]}, {"method": "PET-MAD (a learned potential that was trained on r²SCAN), at its own relaxed structure and not DFT's", "program": "UPET 0.3.1; MACE 0.3.16; ASE 3.30", "calculation": "a look by learned potentials", "values": {"volume": 10.73}, "minus_measured": {"volume": -0.09}, "vCPU_hours": 0.81, "longest_run": "The learned potentials MACE-MPA-0, PET-MAD, PET-OMat and PET-OMATPES, relaxation in each (28 atoms): 93 s on 4 vCPUs (AMD EPYC)", "time_is_shared_with": ["PET-OMATPES", "PET-OMat", "MACE-MPA-0"]}, {"method": "PET-OMat (a learned potential that was trained on PBE), at its own relaxed structure and not DFT's", "program": "UPET 0.3.1; MACE 0.3.16; ASE 3.30", "calculation": "a look by learned potentials", "values": {"volume": 11.23}, "minus_measured": {"volume": 0.41}, "vCPU_hours": 0.81, "longest_run": "The learned potentials MACE-MPA-0, PET-MAD, PET-OMat and PET-OMATPES, relaxation in each (28 atoms): 93 s on 4 vCPUs (AMD EPYC)", "time_is_shared_with": ["PET-MAD", "PET-OMATPES", "MACE-MPA-0"]}, {"method": "PET-OMATPES (a learned potential that was trained on r²SCAN), at its own relaxed structure and not DFT's", "program": "UPET 0.3.1; MACE 0.3.16; ASE 3.30", "calculation": "a look by learned potentials", "values": {"volume": 10.6}, "minus_measured": {"volume": -0.22}, "vCPU_hours": 0.81, "longest_run": "The learned potentials MACE-MPA-0, PET-MAD, PET-OMat and PET-OMATPES, relaxation in each (28 atoms): 93 s on 4 vCPUs (AMD EPYC)", "time_is_shared_with": ["PET-MAD", "PET-OMat", "MACE-MPA-0"]}], "the local density approximation": [{"method": "LDA", "program": "our DFT code", "values": {"volume": 10.14, "a": 13.02, "c": 8.703}, "minus_measured": {"volume": -0.68, "a": -0.27, "c": -0.207}, "volume_above_measured_percent": -6.3, "vCPU_hours": 0.2, "longest_run": "Our DFT code, LDA single point with band energies (42 atoms, 3×3×3 k-mesh, bands at 47 k-points): 16 s on 16 vCPUs (AMD EPYC)"}], "GGAs": [{"method": "AM05", "program": "VASP 6.6.1", "values": {"volume": 11.13, "a": 13.428, "c": 8.979}, "minus_measured": {"volume": 0.31, "a": 0.138, "c": 0.069}, "volume_above_measured_percent": 2.9}, {"method": "BLYP", "program": "our DFT code", "values": {"volume": 11.34, "a": 13.519, "c": 9.026}, "minus_measured": {"volume": 0.52, "a": 0.229, "c": 0.116}, "volume_above_measured_percent": 4.8, "vCPU_hours": 0.19, "longest_run": "Our DFT code, BLYP single point with band energies (42 atoms, 3×3×3 k-mesh, bands at 22 k-points): 14 s on 16 vCPUs (AMD EPYC)"}, {"method": "PBE", "program": "VASP 6.6.1", "values": {"volume": 11.28, "a": 13.496, "c": 9.014}, "minus_measured": {"volume": 0.46, "a": 0.206, "c": 0.104}, "volume_above_measured_percent": 4.3}, {"method": "PBE", "program": "our DFT code", "values": {"volume": 11.26, "a": 13.487, "c": 9.008}, "minus_measured": {"volume": 0.44, "a": 0.197, "c": 0.098}, "volume_above_measured_percent": 4.1, "vCPU_hours": 0.3, "longest_run": "Our DFT code, PBE single point (42 atoms, 100 k-points): 26 s on 16 vCPUs (Intel Xeon)"}, {"method": "PBEsol", "program": "our DFT code", "values": {"volume": 10.88, "a": 13.334, "c": 8.906}, "minus_measured": {"volume": 0.06, "a": 0.044, "c": -0.004}, "volume_above_measured_percent": 0.6, "vCPU_hours": 0.2, "longest_run": "Our DFT code, PBEsol single point (42 atoms, 3×3×3 k-mesh, spin-polarised): 13 s on 4 vCPUs (AMD EPYC)"}, {"method": "PBEsol", "program": "VASP 6.6.1", "values": {"volume": 10.93, "a": 13.348, "c": 8.921}, "minus_measured": {"volume": 0.11, "a": 0.058, "c": 0.011}, "volume_above_measured_percent": 1.0}, {"method": "revPBE", "program": "our DFT code", "values": {"volume": 11.85, "a": 13.718, "c": 9.159}, "minus_measured": {"volume": 1.03, "a": 0.428, "c": 0.249}, "volume_above_measured_percent": 9.5, "vCPU_hours": 0.24, "longest_run": "Our DFT code, revPBE relaxation (42 atoms, 3×3×3 k-mesh, 6 steps): 16 s on 16 vCPUs (Intel Xeon)"}, {"method": "RPBE", "program": "our DFT code", "values": {"volume": 11.92, "a": 13.744, "c": 9.182}, "minus_measured": {"volume": 1.1, "a": 0.454, "c": 0.272}, "volume_above_measured_percent": 10.2, "vCPU_hours": 0.17, "longest_run": "Our DFT code, RPBE single point (42 atoms, 3×3×3 k-mesh, spin-polarised): 13 s on 4 vCPUs (AMD EPYC)"}], "GGAs with dispersion forces": [{"method": "BEEF-vdW", "program": "VASP 6.6.1", "values": {"volume": 11.48, "a": 13.57, "c": 9.066}, "minus_measured": {"volume": 0.66, "a": 0.28, "c": 0.156}, "volume_above_measured_percent": 6.1}, {"method": "optB86b-vdW", "program": "VASP 6.6.1", "values": {"volume": 11.02, "a": 13.376, "c": 8.963}, "minus_measured": {"volume": 0.2, "a": 0.086, "c": 0.053}, "volume_above_measured_percent": 1.9}, {"method": "optB88-vdW", "program": "VASP 6.6.1", "values": {"volume": 10.95, "a": 13.35, "c": 8.941}, "minus_measured": {"volume": 0.13, "a": 0.06, "c": 0.031}, "volume_above_measured_percent": 1.3}, {"method": "PBE+D3", "program": "our DFT code", "values": {"volume": 10.89, "a": 13.326, "c": 8.925}, "minus_measured": {"volume": 0.07, "a": 0.036, "c": 0.015}, "volume_above_measured_percent": 0.7, "vCPU_hours": 0.18, "longest_run": "Our DFT code, PBE+D3 single point (42 atoms, 3×3×3 k-mesh, spin-polarised): 11 s on 4 vCPUs (AMD EPYC)"}, {"method": "rev-vdW-DF2", "program": "VASP 6.6.1", "values": {"volume": 11.04, "a": 13.389, "c": 8.964}, "minus_measured": {"volume": 0.22, "a": 0.099, "c": 0.054}, "volume_above_measured_percent": 2.1}, {"method": "revPBE+D3", "program": "our DFT code", "values": {"volume": 11.06, "a": 13.39, "c": 8.975}, "minus_measured": {"volume": 0.24, "a": 0.1, "c": 0.065}, "volume_above_measured_percent": 2.2, "vCPU_hours": 0.22, "longest_run": "Our DFT code, revPBE+D3 single point with band energies (42 atoms, 3×3×3 k-mesh, bands at 47 k-points): 12 s on 16 vCPUs (Intel Xeon)"}, {"method": "rVV10", "program": "VASP 6.6.1", "values": {"volume": 10.95, "a": 13.354, "c": 8.934}, "minus_measured": {"volume": 0.13, "a": 0.064, "c": 0.024}, "volume_above_measured_percent": 1.2}, {"method": "vdW-DF-cx", "program": "VASP 6.6.1", "values": {"volume": 11.28, "a": 13.479, "c": 9.03}, "minus_measured": {"volume": 0.46, "a": 0.189, "c": 0.12}, "volume_above_measured_percent": 4.2}, {"method": "vdW-DF2", "program": "VASP 6.6.1", "values": {"volume": 11.22, "a": 13.461, "c": 9.007}, "minus_measured": {"volume": 0.4, "a": 0.171, "c": 0.097}, "volume_above_measured_percent": 3.7}, {"method": "vdW-DF3-opt2", "program": "VASP 6.6.1", "values": {"volume": 10.91, "a": 13.335, "c": 8.927}, "minus_measured": {"volume": 0.09, "a": 0.045, "c": 0.017}, "volume_above_measured_percent": 0.9}], "meta-GGAs": [{"method": "LAK", "program": "VASP 6.6.1", "values": {"volume": 10.62, "a": 13.225, "c": 8.831}, "minus_measured": {"volume": -0.2, "a": -0.065, "c": -0.079}, "volume_above_measured_percent": -1.8}, {"method": "MS2", "program": "VASP 6.6.1", "values": {"volume": 10.71, "a": 13.263, "c": 8.859}, "minus_measured": {"volume": -0.11, "a": -0.027, "c": -0.051}, "volume_above_measured_percent": -1.0}, {"method": "r²SCAN", "program": "our DFT code", "values": {"volume": 10.7, "a": 13.257, "c": 8.856}, "minus_measured": {"volume": -0.12, "a": -0.033, "c": -0.054}, "volume_above_measured_percent": -1.1, "vCPU_hours": 0.18, "longest_run": "Our DFT code, r²SCAN single point (42 atoms, 3×3×3 k-mesh, spin-polarised): 8 s on 16 vCPUs (AMD EPYC)"}, {"method": "r²SCAN", "program": "VASP 6.6.1", "values": {"volume": 10.75, "a": 13.287, "c": 8.863}, "minus_measured": {"volume": -0.07, "a": -0.003, "c": -0.047}, "volume_above_measured_percent": -0.6}, {"method": "r²SCAN", "program": "ABINIT 10.8.3", "values": {"volume": 10.76, "a": 13.278, "c": 8.876}, "minus_measured": {"volume": -0.06, "a": -0.012, "c": -0.034}, "volume_above_measured_percent": -0.6}, {"method": "r²SCAN+D3", "program": "our DFT code", "values": {"volume": 10.54, "a": 13.183, "c": 8.821}, "minus_measured": {"volume": -0.28, "a": -0.107, "c": -0.089}, "volume_above_measured_percent": -2.6, "vCPU_hours": 0.19, "longest_run": "Our DFT code, r²SCAN+D3 single point with band energies (42 atoms, 3×3×3 k-mesh, bands at 47 k-points): 10 s on 16 vCPUs (AMD EPYC)"}, {"method": "r²SCAN+D4", "program": "our DFT code", "values": {"volume": 10.62, "a": 13.222, "c": 8.839}, "minus_measured": {"volume": -0.2, "a": -0.068, "c": -0.071}, "volume_above_measured_percent": -1.8, "vCPU_hours": 0.19, "longest_run": "Our DFT code, r²SCAN+D4 single point with band energies (42 atoms, 3×3×3 k-mesh, bands at 47 k-points): 13 s on 16 vCPUs (Intel Xeon)"}, {"method": "r²SCAN+rVV10", "program": "our DFT code", "values": {"volume": 10.57, "a": 13.199, "c": 8.824}, "minus_measured": {"volume": -0.25, "a": -0.091, "c": -0.086}, "volume_above_measured_percent": -2.3, "vCPU_hours": 0.23, "longest_run": "Our DFT code, r²SCAN+rVV10 single point with band energies (42 atoms, 3×3×3 k-mesh, bands at 47 k-points): 21 s on 16 vCPUs (AMD EPYC)"}, {"method": "SCAN", "program": "VASP 6.6.1", "values": {"volume": 10.62, "a": 13.226, "c": 8.83}, "minus_measured": {"volume": -0.2, "a": -0.064, "c": -0.08}, "volume_above_measured_percent": -1.9}], "hybrid functionals": [{"method": "B3LYP", "program": "our DFT code", "values": {"volume": 10.92, "a": 13.35, "c": 8.912}, "minus_measured": {"volume": 0.1, "a": 0.06, "c": 0.002}, "volume_above_measured_percent": 0.9, "vCPU_hours": 0.55, "longest_run": "Our DFT code, B3LYP single point with band energies (42 atoms, 3×3×3 k-mesh, bands at 1 k-point): 39 s on 16 vCPUs (AMD EPYC)"}, {"method": "HSE06", "program": "our DFT code", "values": {"volume": 10.87, "a": 13.325, "c": 8.905}, "minus_measured": {"volume": 0.05, "a": 0.035, "c": -0.005}, "volume_above_measured_percent": 0.5, "vCPU_hours": 0.48, "longest_run": "Our DFT code, HSE06 single point with band energies (42 atoms, 3×3×3 k-mesh, bands at 1 k-point): 30 s on 16 vCPUs (AMD EPYC)"}, {"method": "HSE06", "program": "VASP 6.6.1", "values": {"volume": 10.91, "a": 13.343, "c": 8.916}, "minus_measured": {"volume": 0.09, "a": 0.053, "c": 0.006}, "volume_above_measured_percent": 0.9}, {"method": "HSE06+D3", "program": "our DFT code", "values": {"volume": 10.52, "a": 13.169, "c": 8.827}, "minus_measured": {"volume": -0.3, "a": -0.121, "c": -0.083}, "volume_above_measured_percent": -2.7, "vCPU_hours": 0.58, "longest_run": "Our DFT code, HSE06 single point with band energies (42 atoms, 3×3×3 k-mesh, bands at 1 k-point): 45 s on 16 vCPUs (AMD EPYC)"}, {"method": "HSEsol", "program": "our DFT code", "values": {"volume": 10.59, "a": 13.211, "c": 8.828}, "minus_measured": {"volume": -0.23, "a": -0.079, "c": -0.082}, "volume_above_measured_percent": -2.1, "vCPU_hours": 1.2, "longest_run": "Our DFT code, HSEsol relaxation (42 atoms, 2×2×2 k-mesh, 4 steps): 2.1 min on 16 vCPUs (AMD EPYC)"}, {"method": "PBE0", "program": "our DFT code", "values": {"volume": 10.87, "a": 13.327, "c": 8.901}, "minus_measured": {"volume": 0.05, "a": 0.037, "c": -0.009}, "volume_above_measured_percent": 0.4, "vCPU_hours": 0.78, "longest_run": "Our DFT code, PBE0 relaxation (42 atoms, 2×2×2 k-mesh, 5 steps): 64 s on 16 vCPUs (Intel Xeon)"}, {"method": "r²SCAN0", "program": "our DFT code", "values": {"volume": 10.5, "a": 13.175, "c": 8.801}, "minus_measured": {"volume": -0.32, "a": -0.115, "c": -0.109}, "volume_above_measured_percent": -2.9, "vCPU_hours": 0.71, "longest_run": "Our DFT code, r²SCAN0 single point with band energies (42 atoms, 3×3×3 k-mesh, bands at 1 k-point): 66 s on 16 vCPUs (Intel Xeon)"}, {"method": "r²SCANh", "program": "our DFT code", "values": {"volume": 10.64, "a": 13.232, "c": 8.839}, "minus_measured": {"volume": -0.18, "a": -0.058, "c": -0.071}, "volume_above_measured_percent": -1.7, "vCPU_hours": 0.7, "longest_run": "Our DFT code, r²SCANh single point with band energies (42 atoms, 3×3×3 k-mesh, bands at 1 k-point): 86 s on 16 vCPUs (Intel Xeon)"}]}, "without_a_value": [{"methods": ["revTPSS in VASP"], "why": "Our set-up doesn't run it."}, {"methods": ["r²SCAN-L in VASP"], "why": "Our set-up doesn't run it."}, {"methods": ["OFR2 in VASP"], "why": "Our set-up doesn't run it."}]}